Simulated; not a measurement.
{"formula": "YbSe", "space_group": "Fm-3m", "property": "cell", "units": {"volume": "Å³ per atom", "a": "Å"}, "notes": ["The measured volume is a single paper's, mostly at room temperature, and other papers' can differ from it by 1 or 2%.", "A calculated cell leaves out zero-point and thermal expansion, unless its method names them.", "The starting structure is a measured one from the Crystallography Open Database, with 2 atoms in the primitive cell.", "A method without structure_from relaxed the crystal itself. Its time sums all of its runs on this crystal, with any search of magnetic orders. A method with structure_from starts from that ground state, whose runs its time leaves out, and so does one with relaxed_again_from, which then relaxes the crystal by its own method. Runs on elements and free atoms, which many crystals share, are mostly left out too. Machines differ, so like runs' times can differ severalfold. K-points are counted before symmetry."], "measured": [{"quantity": "volume", "value": 25.24, "conditions": "at an unlisted temperature", "source": "Wyckoff, Crystal Structures, volume 1, 1963; COD 9008774"}, {"quantity": "a", "value": 5.867, "conditions": "at an unlisted temperature", "source": "Wyckoff, Crystal Structures, volume 1, 1963; COD 9008774"}], "calculated": {"the local density approximation": [{"method": "LDA", "program": "our DFT code", "values": {"volume": 22.54, "a": 5.65}, "minus_measured": {"volume": -2.7, "a": -0.217}, "volume_above_measured_percent": -10.7, "vCPU_hours": 0.027, "longest_run": "Our DFT code, LDA relaxation (2 atoms, 12×12×12 k-mesh, 5 steps): 9 s on 4 vCPUs (AMD EPYC)"}], "GGAs": [{"method": "AM05", "program": "VASP 6.6.1", "values": {"volume": 23.61, "a": 5.738}, "minus_measured": {"volume": -1.63, "a": -0.129}, "volume_above_measured_percent": -6.5}, {"method": "BLYP", "program": "our DFT code", "values": {"volume": 26.97, "a": 5.998}, "minus_measured": {"volume": 1.73, "a": 0.131}, "volume_above_measured_percent": 6.8, "vCPU_hours": 0.027, "longest_run": "Our DFT code, BLYP relaxation (2 atoms, 12×12×12 k-mesh, 4 steps): 7 s on 4 vCPUs (AMD EPYC)"}, {"method": "PBE", "program": "VASP 6.6.1", "values": {"volume": 25.02, "a": 5.85}, "minus_measured": {"volume": -0.22, "a": -0.017}, "volume_above_measured_percent": -0.9}, {"method": "PBE", "program": "our DFT code", "values": {"volume": 25.11, "a": 5.856}, "minus_measured": {"volume": -0.13, "a": -0.011}, "volume_above_measured_percent": -0.5, "vCPU_hours": 0.031, "longest_run": "Our DFT code, PBE relaxation (2 atoms, 12×12×12 k-mesh, 5 steps): 10 s on 4 vCPUs (AMD EPYC)"}, {"method": "PBEsol", "program": "our DFT code", "notes": ["PBEsol puts Yb's filled 4f levels too high, which narrows the gap of a compound of divalent Yb or closes it, and its volume can be 10% too small."], "values": {"volume": 23.5, "a": 5.728}, "minus_measured": {"volume": -1.74, "a": -0.139}, "volume_above_measured_percent": -6.9, "vCPU_hours": 0.026, "longest_run": "Our DFT code, PBEsol relaxation (2 atoms, 12×12×12 k-mesh, 5 steps): 7 s on 4 vCPUs (AMD EPYC)"}, {"method": "PBEsol", "program": "VASP 6.6.1", "values": {"volume": 23.41, "a": 5.722}, "minus_measured": {"volume": -1.83, "a": -0.145}, "volume_above_measured_percent": -7.3}, {"method": "revPBE", "program": "our DFT code", "values": {"volume": 26.05, "a": 5.929}, "minus_measured": {"volume": 0.81, "a": 0.062}, "volume_above_measured_percent": 3.2, "vCPU_hours": 0.036, "longest_run": "Our DFT code, revPBE relaxation (2 atoms, 16×16×16 k-mesh, 4 steps): 9 s on 4 vCPUs (AMD EPYC)"}, {"method": "RPBE", "program": "our DFT code", "values": {"volume": 26.42, "a": 5.957}, "minus_measured": {"volume": 1.18, "a": 0.09}, "volume_above_measured_percent": 4.7, "vCPU_hours": 0.028, "longest_run": "Our DFT code, RPBE relaxation (2 atoms, 16×16×16 k-mesh, 3 steps): 7 s on 4 vCPUs (AMD EPYC)"}, {"method": "PBEsol, at 300 K with vibrations, on the crystal relaxed again in that", "program": "Our DFT code; the learned potential PET-OMat", "relaxed_again_from": "r²SCAN+rVV10", "calculation": "quasi-harmonic phonons", "notes": ["Learned potentials only chose its wavevectors and screened its stability."], "values": {"volume": 23.83}, "details": {"volume": "and 23.50 without them"}, "minus_measured": {"volume": -1.41}, "vCPU_hours": 0.4, "longest_run": "Our DFT code, PBEsol single point (8 atoms, 128 k-points): 41 s on 4 vCPUs (Intel Xeon)"}], "GGAs with dispersion forces": [{"method": "BEEF-vdW", "program": "VASP 6.6.1", "values": {"volume": 26.4, "a": 5.955}, "minus_measured": {"volume": 1.16, "a": 0.088}, "volume_above_measured_percent": 4.6}, {"method": "optB86b-vdW", "program": "VASP 6.6.1", "values": {"volume": 24.25, "a": 5.789}, "minus_measured": {"volume": -0.99, "a": -0.078}, "volume_above_measured_percent": -3.9}, {"method": "optB88-vdW", "program": "VASP 6.6.1", "values": {"volume": 24.83, "a": 5.835}, "minus_measured": {"volume": -0.41, "a": -0.032}, "volume_above_measured_percent": -1.6}, {"method": "PBE+D3", "program": "our DFT code", "values": {"volume": 23.83, "a": 5.755}, "minus_measured": {"volume": -1.41, "a": -0.112}, "volume_above_measured_percent": -5.6, "vCPU_hours": 0.03, "longest_run": "Our DFT code, PBE+D3 relaxation (2 atoms, 12×12×12 k-mesh, 5 steps): 10 s on 4 vCPUs (AMD EPYC)"}, {"method": "rev-vdW-DF2", "program": "VASP 6.6.1", "values": {"volume": 24.34, "a": 5.796}, "minus_measured": {"volume": -0.9, "a": -0.071}, "volume_above_measured_percent": -3.6}, {"method": "revPBE+D3", "program": "our DFT code", "values": {"volume": 23.52, "a": 5.73}, "minus_measured": {"volume": -1.72, "a": -0.137}, "volume_above_measured_percent": -6.8, "vCPU_hours": 0.033, "longest_run": "Our DFT code, revPBE+D3 relaxation (2 atoms, 12×12×12 k-mesh, 5 steps): 10 s on 4 vCPUs (AMD EPYC)"}, {"method": "rVV10", "program": "VASP 6.6.1", "values": {"volume": 25.32, "a": 5.873}, "minus_measured": {"volume": 0.08, "a": 0.006}, "volume_above_measured_percent": 0.3}, {"method": "vdW-DF-cx", "program": "VASP 6.6.1", "values": {"volume": 23.81, "a": 5.754}, "minus_measured": {"volume": -1.43, "a": -0.113}, "volume_above_measured_percent": -5.7}, {"method": "vdW-DF2", "program": "VASP 6.6.1", "values": {"volume": 27.59, "a": 6.043}, "minus_measured": {"volume": 2.35, "a": 0.176}, "volume_above_measured_percent": 9.3}, {"method": "vdW-DF3-opt2", "program": "VASP 6.6.1", "values": {"volume": 24.15, "a": 5.781}, "minus_measured": {"volume": -1.09, "a": -0.086}, "volume_above_measured_percent": -4.3}], "meta-GGAs": [{"method": "LAK", "program": "VASP 6.6.1", "values": {"volume": 25.83, "a": 5.912}, "minus_measured": {"volume": 0.59, "a": 0.045}, "volume_above_measured_percent": 2.3}, {"method": "MS2", "program": "VASP 6.6.1", "values": {"volume": 23.87, "a": 5.759}, "minus_measured": {"volume": -1.37, "a": -0.108}, "volume_above_measured_percent": -5.4}, {"method": "OFR2", "program": "VASP 6.6.1", "values": {"volume": 23.6, "a": 5.737}, "minus_measured": {"volume": -1.64, "a": -0.13}, "volume_above_measured_percent": -6.5}, {"method": "revTPSS", "program": "VASP 6.6.1", "values": {"volume": 23.85, "a": 5.757}, "minus_measured": {"volume": -1.39, "a": -0.11}, "volume_above_measured_percent": -5.5}, {"method": "r²SCAN", "program": "our DFT code", "values": {"volume": 24.69, "a": 5.823}, "minus_measured": {"volume": -0.55, "a": -0.044}, "volume_above_measured_percent": -2.2, "vCPU_hours": 0.077, "longest_run": "Our DFT code, r²SCAN relaxation (2 atoms, 16×16×16 k-mesh, 4 steps): 21 s on 4 vCPUs (Intel Xeon)"}, {"method": "r²SCAN", "program": "VASP 6.6.1", "values": {"volume": 24.5, "a": 5.809}, "minus_measured": {"volume": -0.74, "a": -0.058}, "volume_above_measured_percent": -2.9}, {"method": "r²SCAN", "program": "ABINIT 10.8.3", "values": {"volume": 24.84, "a": 5.836}, "minus_measured": {"volume": -0.4, "a": -0.031}, "volume_above_measured_percent": -1.6}, {"method": "r²SCAN+D3", "program": "our DFT code", "values": {"volume": 24.13, "a": 5.779}, "minus_measured": {"volume": -1.11, "a": -0.088}, "volume_above_measured_percent": -4.4, "vCPU_hours": 0.058, "longest_run": "Our DFT code, r²SCAN+D3 relaxation (2 atoms, 16×16×16 k-mesh, 4 steps): 15 s on 4 vCPUs (AMD EPYC)"}, {"method": "r²SCAN+D4", "program": "our DFT code", "values": {"volume": 24.38, "a": 5.799}, "minus_measured": {"volume": -0.86, "a": -0.068}, "volume_above_measured_percent": -3.4, "vCPU_hours": 0.059, "longest_run": "Our DFT code, r²SCAN+D4 relaxation (2 atoms, 12×12×12 k-mesh, 7 steps): 19 s on 4 vCPUs (AMD EPYC)"}, {"method": "r²SCAN+rVV10", "program": "our DFT code", "values": {"volume": 24.18, "a": 5.783}, "minus_measured": {"volume": -1.06, "a": -0.084}, "volume_above_measured_percent": -4.2, "vCPU_hours": 0.1, "longest_run": "Our DFT code, r²SCAN+rVV10 relaxation (2 atoms, 16×16×16 k-mesh, 4 steps): 25 s on 4 vCPUs (Intel Xeon)"}, {"method": "r²SCAN-L", "program": "VASP 6.6.1", "values": {"volume": 24.87, "a": 5.838}, "minus_measured": {"volume": -0.37, "a": -0.029}, "volume_above_measured_percent": -1.5}, {"method": "SCAN", "program": "VASP 6.6.1", "values": {"volume": 24.16, "a": 5.782}, "minus_measured": {"volume": -1.08, "a": -0.085}, "volume_above_measured_percent": -4.3}, {"method": "r²SCAN+rVV10, at 300 K with vibrations", "program": "Our DFT code; the learned potential PET-OMat", "structure_from": "r²SCAN+rVV10", "calculation": "quasi-harmonic phonons", "notes": ["Learned potentials only chose its wavevectors and screened its stability."], "values": {"volume": 24.5}, "details": {"volume": "and 24.18 without them"}, "minus_measured": {"volume": -0.74}, "vCPU_hours": 4.9, "longest_run": "Our DFT code, r²SCAN+rVV10 single point (8 atoms, 128 k-points): 5.3 min on 4 vCPUs (AMD EPYC)"}], "hybrid functionals": [{"method": "B3LYP", "program": "our DFT code", "values": {"volume": 27.62, "a": 6.046}, "minus_measured": {"volume": 2.38, "a": 0.179}, "volume_above_measured_percent": 9.4, "vCPU_hours": 0.87, "longest_run": "Our DFT code, B3LYP relaxation (2 atoms, 1,024 k-points, 5 steps): 2.6 min on 16 vCPUs (Intel Xeon)"}, {"method": "HSE06", "program": "our DFT code", "values": {"volume": 26.5, "a": 5.962}, "minus_measured": {"volume": 1.26, "a": 0.095}, "volume_above_measured_percent": 5.0, "vCPU_hours": 0.87, "longest_run": "Our DFT code, HSE06 relaxation (2 atoms, 1,024 k-points, 5 steps): 2.6 min on 16 vCPUs (AMD EPYC)"}, {"method": "HSE06+D3", "program": "our DFT code", "values": {"volume": 24.8, "a": 5.832}, "minus_measured": {"volume": -0.44, "a": -0.035}, "volume_above_measured_percent": -1.8, "vCPU_hours": 0.74, "longest_run": "Our DFT code, HSE06+D3 relaxation (2 atoms, 1,024 k-points, 4 steps): 2.3 min on 16 vCPUs (Intel Xeon)"}, {"method": "HSEsol", "program": "our DFT code", "values": {"volume": 25.41, "a": 5.88}, "minus_measured": {"volume": 0.17, "a": 0.013}, "volume_above_measured_percent": 0.7, "vCPU_hours": 0.55, "longest_run": "Our DFT code, HSEsol relaxation (2 atoms, 1,024 k-points, 4 steps): 90 s on 16 vCPUs (AMD EPYC)"}, {"method": "PBE0", "program": "our DFT code", "values": {"volume": 26.49, "a": 5.962}, "minus_measured": {"volume": 1.25, "a": 0.095}, "volume_above_measured_percent": 5.0, "vCPU_hours": 0.95, "longest_run": "Our DFT code, PBE0 relaxation (2 atoms, 1,024 k-points, 5 steps): 2.8 min on 16 vCPUs (Intel Xeon)"}, {"method": "r²SCAN0", "program": "our DFT code", "values": {"volume": 26.21, "a": 5.941}, "minus_measured": {"volume": 0.97, "a": 0.074}, "volume_above_measured_percent": 3.8, "vCPU_hours": 0.9, "longest_run": "Our DFT code, r²SCAN0 relaxation (2 atoms, 1,024 k-points, 5 steps): 2.6 min on 16 vCPUs (Intel Xeon)"}, {"method": "r²SCANh", "program": "our DFT code", "values": {"volume": 25.53, "a": 5.889}, "minus_measured": {"volume": 0.29, "a": 0.022}, "volume_above_measured_percent": 1.1, "vCPU_hours": 0.78, "longest_run": "Our DFT code, r²SCANh relaxation (2 atoms, 1,024 k-points, 4 steps): 2.0 min on 16 vCPUs (Intel Xeon)"}]}, "without_a_value": [{"methods": ["AFQMC on the volume"], "why": "Our set-up doesn't run it: AFQMC isn't set up for Yb, for want of an atomic dataset with which its Hartree–Fock and RPA parts are known to be sound."}]}